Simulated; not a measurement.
{"formula": "CsO2", "space_group": "I4/mmm", "property": "formation and cohesive energy", "units": {"formation energy": "eV per atom", "cohesive energy": "eV per atom"}, "notes": ["A measured enthalpy of formation is usually for about 298 K, and from the elements in their standard states. It includes zero-point motion and the heat that the compound and its elements take up from 0 K, which a calculated formation energy leaves out.", "The starting structure is a calculated one from the Materials Project, with 3 atoms in the primitive cell.", "Each ground state has the lowest of a few collinear magnetic orders, which needn't be the real crystal's.", "A method without structure_from relaxed the crystal itself. Its time sums all of its runs on this crystal, with any search of magnetic orders. A method with structure_from starts from that ground state, whose runs its time leaves out, and so does one with relaxed_again_from, which then relaxes the crystal by its own method. Runs on elements and free atoms, which many crystals share, are mostly left out too. Machines differ, so like runs' times can differ severalfold. K-points are counted before symmetry."], "notes_on_several_methods": [{"methods": ["MACE-MPA-0 (a learned potential that was trained on PBE), at its own relaxed structure and not DFT's", "PET-OMat (a learned potential that was trained on PBE), at its own relaxed structure and not DFT's", "PET-OMATPES (a learned potential that was trained on r²SCAN), at its own relaxed structure and not DFT's", "LDA", "BLYP", "PBE", "PBEsol", "revPBE", "RPBE", "BEEF-vdW", "optB86b-vdW", "optB88-vdW", "PBE+D3", "rev-vdW-DF2", "revPBE+D3", "rVV10", "vdW-DF-cx", "vdW-DF3-opt2", "LAK"], "note": "The ground state's runs didn't search the filling of the open d or f shell, so a state of lower energy, perhaps with a gap, may have been missed."}], "measured": [{"quantity": "enthalpy of formation", "value": -0.989, "conditions": "at room temperature, taken here to be of the form with space group I4/mmm", "source": "quoted by Friedrich et al., arXiv:1811.08952, 2018"}, {"quantity": "cohesive energy", "value": 2.98, "conditions": "as an enthalpy, which we made from the first enthalpy of formation above and the elements' measured enthalpies of atomisation at 298 K", "source": "for the elements, Cox et al., CODATA Key Values for Thermodynamics, 1989", "remark": "Vibrations, and the free atoms' spin–orbit coupling, usually put such a value below the cohesive energy that is calculated without them, most of all with light or with heavy elements."}], "calculated": {"learned potentials": [{"method": "MACE-MPA-0 (a learned potential that was trained on PBE), at its own relaxed structure and not DFT's", "program": "UPET 0.3.1; MACE 0.3.16; ASE 3.30", "values": {"formation energy": -0.807}, "minus_measured": {"formation energy": 0.182}, "vCPU_hours": 0.47, "longest_run": "The learned potentials MACE-MPA-0, PET-MAD, PET-OMat and PET-OMATPES, relaxation in each (6 atoms): 64 s on 4 vCPUs (AMD EPYC)", "time_is_shared_with": ["PET-OMATPES", "PET-OMat"]}, {"method": "PET-OMat (a learned potential that was trained on PBE), at its own relaxed structure and not DFT's", "program": "UPET 0.3.1; MACE 0.3.16; ASE 3.30", "values": {"formation energy": -0.873}, "minus_measured": {"formation energy": 0.116}, "vCPU_hours": 0.47, "longest_run": "The learned potentials MACE-MPA-0, PET-MAD, PET-OMat and PET-OMATPES, relaxation in each (6 atoms): 64 s on 4 vCPUs (AMD EPYC)", "time_is_shared_with": ["PET-OMATPES", "MACE-MPA-0"]}, {"method": "PET-OMATPES (a learned potential that was trained on r²SCAN), at its own relaxed structure and not DFT's", "program": "UPET 0.3.1; MACE 0.3.16; ASE 3.30", "values": {"formation energy": -0.936}, "minus_measured": {"formation energy": 0.053}, "vCPU_hours": 0.47, "longest_run": "The learned potentials MACE-MPA-0, PET-MAD, PET-OMat and PET-OMATPES, relaxation in each (6 atoms): 64 s on 4 vCPUs (AMD EPYC)", "time_is_shared_with": ["PET-OMat", "MACE-MPA-0"]}], "the local density approximation": [{"method": "LDA", "program": "our DFT code", "notes": ["Its PAW files were made for PBE, and in tests two programs' LDA formation energies typically differed by 0.01 eV per atom, and by 0.02 in oxides."], "values": {"formation energy": -1.12}, "minus_measured": {"formation energy": -0.131}, "magnetic_order": "ferromagnetic", "vCPU_hours": 0.5, "longest_run": "Our DFT code, LDA single point with band energies (3 atoms, 3,456 k-points, bands at 301 k-points, spin-polarised): 27 s on 4 vCPUs (Intel Xeon)"}], "GGAs": [{"method": "BLYP", "program": "our DFT code", "values": {"formation energy": -0.896}, "minus_measured": {"formation energy": 0.093}, "magnetic_order": "ferromagnetic, undecided", "vCPU_hours": 4.4, "longest_run": "Our DFT code, BLYP relaxation (6 atoms, 1,728 k-points, spin-polarised, 9 steps): 12 min on 16 vCPUs (Intel Xeon)"}, {"method": "PBE", "program": "VASP 6.6.1", "values": {"formation energy": -0.868}, "minus_measured": {"formation energy": 0.121}, "magnetic_order": "ferromagnetic"}, {"method": "PBE", "program": "our DFT code", "values": {"formation energy": -0.866}, "minus_measured": {"formation energy": 0.123}, "magnetic_order": "ferromagnetic", "vCPU_hours": 0.71, "longest_run": "Our DFT code, PBE relaxation (6 atoms, 288 k-points, spin-polarised, 14 steps): 35 s on 16 vCPUs (AMD EPYC)"}, {"method": "PBEsol", "program": "our DFT code", "values": {"formation energy": -0.915}, "minus_measured": {"formation energy": 0.074}, "magnetic_order": "ferromagnetic", "vCPU_hours": 0.55, "longest_run": "Our DFT code, PBEsol single point with band energies (3 atoms, 3,456 k-points, bands at 307 k-points, spin-polarised): 29 s on 4 vCPUs (Intel Xeon)"}, {"method": "PBEsol", "program": "VASP 6.6.1", "values": {"formation energy": -0.92}, "minus_measured": {"formation energy": 0.069}, "magnetic_order": "ferromagnetic"}, {"method": "revPBE", "program": "our DFT code", "values": {"formation energy": -0.761}, "minus_measured": {"formation energy": 0.228}, "magnetic_order": "ferromagnetic, undecided", "vCPU_hours": 2.0, "longest_run": "Our DFT code, revPBE relaxation (12 atoms, 864 k-points, spin-polarised, 5 steps): 2.6 min on 16 vCPUs (Intel Xeon)"}, {"method": "RPBE", "program": "our DFT code", "values": {"formation energy": -0.769}, "minus_measured": {"formation energy": 0.22}, "magnetic_order": "ferromagnetic, undecided", "vCPU_hours": 2.4, "longest_run": "Our DFT code, RPBE relaxation (12 atoms, 75 k-points, spin-polarised, 5 steps): 1.9 min on 16 vCPUs (AMD EPYC)"}], "GGAs with dispersion forces": [{"method": "BEEF-vdW", "program": "VASP 6.6.1", "values": {"formation energy": -0.935}, "minus_measured": {"formation energy": 0.054}, "magnetic_order": "ferromagnetic, undecided"}, {"method": "optB86b-vdW", "program": "VASP 6.6.1", "values": {"formation energy": -1.031}, "minus_measured": {"formation energy": -0.042}, "magnetic_order": "ferromagnetic"}, {"method": "optB88-vdW", "program": "VASP 6.6.1", "values": {"formation energy": -1.077}, "minus_measured": {"formation energy": -0.088}, "magnetic_order": "ferromagnetic"}, {"method": "PBE+D3", "program": "our DFT code", "values": {"formation energy": -0.942}, "minus_measured": {"formation energy": 0.047}, "magnetic_order": "ferromagnetic", "vCPU_hours": 0.81, "longest_run": "Our DFT code, PBE+D3 relaxation (6 atoms, 288 k-points, spin-polarised, 6 steps): 44 s on 16 vCPUs (AMD EPYC)"}, {"method": "rev-vdW-DF2", "program": "VASP 6.6.1", "values": {"formation energy": -1.003}, "minus_measured": {"formation energy": -0.014}, "magnetic_order": "ferromagnetic"}, {"method": "revPBE+D3", "program": "our DFT code", "values": {"formation energy": -0.891}, "minus_measured": {"formation energy": 0.098}, "magnetic_order": "ferromagnetic", "vCPU_hours": 1.4, "longest_run": "Our DFT code, revPBE+D3 relaxation (6 atoms, 1,728 k-points, spin-polarised, 8 steps): 1.7 min on 16 vCPUs (AMD EPYC)"}, {"method": "rVV10", "program": "VASP 6.6.1", "values": {"formation energy": -1.043}, "minus_measured": {"formation energy": -0.054}, "magnetic_order": "ferromagnetic"}, {"method": "vdW-DF-cx", "program": "VASP 6.6.1", "values": {"formation energy": -0.982}, "minus_measured": {"formation energy": 0.007}, "magnetic_order": "ferromagnetic"}, {"method": "vdW-DF2", "program": "VASP 6.6.1", "values": {"formation energy": -1.102}, "minus_measured": {"formation energy": -0.113}, "magnetic_order": "antiferromagnetic", "notes_on_the_results": {"notes": ["Its relaxed structure has space group C2/m."]}}, {"method": "vdW-DF3-opt2", "program": "VASP 6.6.1", "values": {"formation energy": -1.033}, "minus_measured": {"formation energy": -0.044}, "magnetic_order": "ferromagnetic"}], "meta-GGAs": [{"method": "LAK", "program": "VASP 6.6.1", "values": {"formation energy": -0.985}, "minus_measured": {"formation energy": 0.004}, "magnetic_order": "ferromagnetic, undecided"}, {"method": "MS2", "program": "VASP 6.6.1", "values": {"formation energy": -0.948}, "minus_measured": {"formation energy": 0.041}, "magnetic_order": "ferromagnetic, undecided"}, {"method": "revTPSS", "program": "VASP 6.6.1", "notes": ["In our tests this functional took one or more elements, which it isn't run on, to energies that seem too low by over 0.1 eV per atom. A compound could do the same."], "values": {"formation energy": -0.861}, "minus_measured": {"formation energy": 0.128}, "magnetic_order": "antiferromagnetic, undecided", "notes_on_the_results": {"notes": ["Its relaxed structure has space group Fmmm."]}}, {"method": "r²SCAN", "program": "VASP 6.6.1", "values": {"formation energy": -0.945, "cohesive energy": 3.04}, "minus_measured": {"formation energy": 0.044, "cohesive energy": 0.06}, "magnetic_order": "antiferromagnetic, undecided"}, {"method": "r²SCAN+D3", "program": "our DFT code", "values": {"formation energy": -0.983}, "minus_measured": {"formation energy": 0.006}, "magnetic_order": "antiferromagnetic", "vCPU_hours": 1.8, "longest_run": "Our DFT code, r²SCAN+D3 relaxation (6 atoms, 288 k-points, spin-polarised, 6 steps): 2.5 min on 16 vCPUs (AMD EPYC)"}, {"method": "r²SCAN+D4", "program": "our DFT code", "values": {"formation energy": -0.973}, "minus_measured": {"formation energy": 0.016}, "magnetic_order": "antiferromagnetic", "vCPU_hours": 0.97, "longest_run": "Our DFT code, r²SCAN+D4 relaxation (6 atoms, 128 k-points, spin-polarised, 6 steps): 92 s on 4 vCPUs (Intel Xeon)"}, {"method": "SCAN", "program": "VASP 6.6.1", "values": {"formation energy": -0.975}, "minus_measured": {"formation energy": 0.014}, "magnetic_order": "ferromagnetic"}], "hybrid functionals": [{"method": "B3LYP", "program": "our DFT code", "values": {"formation energy": -0.916}, "minus_measured": {"formation energy": 0.073}, "magnetic_order": "antiferromagnetic", "vCPU_hours": 13, "longest_run": "Our DFT code, B3LYP relaxation (6 atoms, 256 k-points, spin-polarised, 11 steps): 24 min on 16 vCPUs (AMD EPYC)"}, {"method": "HSE06", "program": "our DFT code", "values": {"formation energy": -0.837}, "minus_measured": {"formation energy": 0.152}, "magnetic_order": "antiferromagnetic", "vCPU_hours": 11, "longest_run": "Our DFT code, HSE06 relaxation (6 atoms, 256 k-points, spin-polarised, 10 steps): 26 min on 16 vCPUs (AMD EPYC)"}, {"method": "HSE06", "program": "VASP 6.6.1", "values": {"formation energy": -0.841}, "minus_measured": {"formation energy": 0.148}, "magnetic_order": "antiferromagnetic, undecided", "notes_on_the_results": {"notes": ["Its relaxed structure has space group Fmmm."]}}, {"method": "HSE06+D3", "program": "our DFT code", "values": {"formation energy": -0.937}, "minus_measured": {"formation energy": 0.052}, "magnetic_order": "antiferromagnetic", "vCPU_hours": 3.2, "longest_run": "Our DFT code, HSE06+D3 relaxation (6 atoms, 64 k-points, spin-polarised, 5 steps): 3.1 min on 16 vCPUs (AMD EPYC)", "notes_on_the_results": {"notes": ["Its relaxed structure has space group Fmmm."]}}, {"method": "HSEsol", "program": "our DFT code", "values": {"formation energy": -0.874}, "minus_measured": {"formation energy": 0.115}, "magnetic_order": "antiferromagnetic", "vCPU_hours": 9.3, "longest_run": "Our DFT code, HSEsol relaxation (6 atoms, 256 k-points, spin-polarised, 10 steps): 19 min on 16 vCPUs (AMD EPYC)"}, {"method": "PBE0", "program": "our DFT code", "values": {"formation energy": -0.85}, "minus_measured": {"formation energy": 0.139}, "magnetic_order": "antiferromagnetic", "vCPU_hours": 21, "longest_run": "Our DFT code, PBE0 relaxation (6 atoms, 256 k-points, spin-polarised, 10 steps): 54 min on 16 vCPUs (AMD EPYC)"}, {"method": "r²SCAN0", "program": "our DFT code", "values": {"formation energy": -0.918}, "minus_measured": {"formation energy": 0.071}, "magnetic_order": "antiferromagnetic", "vCPU_hours": 15, "longest_run": "Our DFT code, r²SCAN0 relaxation (6 atoms, 256 k-points, spin-polarised, 10 steps): 34 min on 16 vCPUs (AMD EPYC)"}, {"method": "r²SCANh", "program": "our DFT code", "values": {"formation energy": -0.938}, "minus_measured": {"formation energy": 0.051}, "magnetic_order": "antiferromagnetic", "vCPU_hours": 11, "longest_run": "Our DFT code, r²SCANh relaxation (6 atoms, 256 k-points, spin-polarised, 7 steps): 16 min on 16 vCPUs (AMD EPYC)"}]}, "without_a_value": [{"methods": ["AM05 in VASP"], "why": "It ran, and gave no value of this that we count. Its report says: Elemental O couldn't be calculated in AM05, so there is no formation energy."}, {"methods": ["r²SCAN-L in VASP"], "why": "Our set-up doesn't run it."}, {"methods": ["OFR2 in VASP"], "why": "Our set-up doesn't run it."}, {"methods": ["AFQMC on cohesion, on r²SCAN in our DFT code"], "why": "Our set-up doesn't run it: As it's set up here, AFQMC walks closed shells at one k-point, so it takes only an insulator without moments, and this crystal isn't one."}, {"methods": ["diffusion Monte Carlo on cohesion, on r²SCAN in our DFT code"], "why": "Our set-up doesn't run it: As it's set up here, diffusion Monte Carlo takes only an insulator without moments, and this crystal isn't one."}], "notes_on_the_results": {"notes_on_several_methods": [{"methods": ["MS2", "HSE06 in our DFT code", "PBE0", "r²SCAN0"], "note": "Its relaxed structure has space group Immm."}, {"methods": ["SCAN", "B3LYP", "HSEsol", "r²SCANh"], "note": "Its relaxed structure has space group Immm, to within 0.1 Å."}]}}